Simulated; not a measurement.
{"formula": "CrO2", "space_group": "P4_2/mnm", "property": "magnetic order and moments", "units": {"net spin moment": "μB per formula unit"}, "notes": ["A real order can be non-collinear, or repeat over a longer distance than any of the few arrangements that are calculated.", "A measured moment includes the orbital part, which a calculation without spin–orbit coupling leaves out.", "The measured volume is a single paper's, mostly at room temperature, and other papers' can differ from it by 1 or 2%.", "A ground state's magnetic order is among collinear orders.", "A ground state's net spin moment is of the spins alone.", "A hybrid's magnetic order is among a few collinear orders from r²SCAN's search.", "The starting structure is a measured one from the Crystallography Open Database, with 6 atoms in the primitive cell.", "The ground states with a U are in r²SCAN+U (U = 1 eV on Cr) and PBE+U (U = 2.8 eV on Cr).", "Each ground state has the lowest of a few collinear magnetic orders, which needn't be the real crystal's.", "A method without structure_from relaxed the crystal itself. Its time sums all of its runs on this crystal, with any search of magnetic orders. A method with structure_from starts from that ground state, whose runs its time leaves out, and so does one with relaxed_again_from, which then relaxes the crystal by its own method. Runs on elements and free atoms, which many crystals share, are mostly left out too. Machines differ, so like runs' times can differ severalfold. K-points are counted before symmetry."], "notes_on_several_methods": [{"methods": ["LDA", "AM05", "BLYP", "PBE", "PBEsol", "revPBE", "RPBE", "BEEF-vdW", "optB86b-vdW", "optB88-vdW", "PBE+D3", "rev-vdW-DF2", "revPBE+D3", "rVV10", "vdW-DF-cx", "vdW-DF2", "vdW-DF3-opt2", "LAK", "MS2", "revTPSS", "r²SCAN", "r²SCAN+D3", "r²SCAN+D4", "r²SCAN+rVV10", "SCAN"], "note": "The ground state's runs didn't search the filling of the open d or f shell, so a state of lower energy, perhaps with a gap, may have been missed."}], "measured": [{"quantity": "magnetic order", "value": "ferromagnetic", "source": "quoted by Lewis et al., arXiv:mtrl-th/9608006, 1996"}, {"quantity": "net moment", "value": 2, "conditions": "roughly, at 10 K, by magnetometry, on a powder", "source": "Wang et al., Nano-Micro Letters, 2014"}], "calculated": {"the local density approximation": [{"method": "LDA", "program": "our DFT code", "values": {"magnetic order": "ferromagnetic", "net spin moment": 2.0}, "minus_measured": {"net spin moment": 0.0}, "volume_above_measured_percent": -5.1, "vCPU_hours": 2.0, "longest_run": "Our DFT code, LDA relaxation (24 atoms, 196 k-points, spin-polarised, 9 steps): 1.9 min on 16 vCPUs (Intel Xeon)"}], "GGAs": [{"method": "AM05", "program": "VASP 6.6.1", "values": {"magnetic order": "ferromagnetic", "net spin moment": 2.0}, "minus_measured": {"net spin moment": 0.0}, "volume_above_measured_percent": -2.2}, {"method": "BLYP", "program": "our DFT code", "values": {"magnetic order": "ferromagnetic", "net spin moment": 2.0}, "minus_measured": {"net spin moment": 0.0}, "volume_above_measured_percent": 4.2, "vCPU_hours": 1.2, "longest_run": "Our DFT code, BLYP relaxation (24 atoms, 180 k-points, spin-polarised, 7 steps): 56 s on 16 vCPUs (AMD EPYC)"}, {"method": "PBE", "program": "VASP 6.6.1", "values": {"magnetic order": "ferromagnetic", "net spin moment": 2.0}, "minus_measured": {"net spin moment": 0.0}, "volume_above_measured_percent": 1.2}, {"method": "PBE", "program": "our DFT code", "values": {"magnetic order": "ferromagnetic", "net spin moment": 2.0}, "minus_measured": {"net spin moment": 0.0}, "volume_above_measured_percent": 1.2, "vCPU_hours": 0.85, "longest_run": "Our DFT code, PBE single point (24 atoms, 100 k-points, spin-polarised, light settings): 29 s on 4 vCPUs (Intel Xeon)"}, {"method": "PBEsol", "program": "our DFT code", "values": {"magnetic order": "ferromagnetic", "net spin moment": 2.0}, "minus_measured": {"net spin moment": 0.0}, "volume_above_measured_percent": -2.3, "vCPU_hours": 1.3, "longest_run": "Our DFT code, PBEsol relaxation (24 atoms, 168 k-points, spin-polarised, 6 steps): 67 s on 16 vCPUs (Intel Xeon)"}, {"method": "PBEsol", "program": "VASP 6.6.1", "values": {"magnetic order": "ferromagnetic", "net spin moment": 2.0}, "minus_measured": {"net spin moment": 0.0}, "volume_above_measured_percent": -2.2}, {"method": "revPBE", "program": "our DFT code", "values": {"magnetic order": "ferromagnetic", "net spin moment": 2.0}, "minus_measured": {"net spin moment": 0.0}, "volume_above_measured_percent": 3.1, "vCPU_hours": 0.89, "longest_run": "Our DFT code, revPBE relaxation (24 atoms, 180 k-points, spin-polarised, 7 steps): 57 s on 16 vCPUs (AMD EPYC)"}, {"method": "RPBE", "program": "our DFT code", "values": {"magnetic order": "ferromagnetic", "net spin moment": 2.0}, "minus_measured": {"net spin moment": 0.0}, "volume_above_measured_percent": 3.9, "vCPU_hours": 1.0, "longest_run": "Our DFT code, RPBE relaxation (24 atoms, 180 k-points, spin-polarised, 7 steps): 40 s on 16 vCPUs (AMD EPYC)"}], "GGAs with dispersion forces": [{"method": "BEEF-vdW", "program": "VASP 6.6.1", "values": {"magnetic order": "ferromagnetic", "net spin moment": 2.0}, "minus_measured": {"net spin moment": 0.0}, "volume_above_measured_percent": 2.7}, {"method": "optB86b-vdW", "program": "VASP 6.6.1", "values": {"magnetic order": "ferromagnetic", "net spin moment": 2.0}, "minus_measured": {"net spin moment": 0.0}, "volume_above_measured_percent": -0.5}, {"method": "optB88-vdW", "program": "VASP 6.6.1", "values": {"magnetic order": "ferromagnetic", "net spin moment": 2.0}, "minus_measured": {"net spin moment": 0.0}, "volume_above_measured_percent": 0.5}, {"method": "PBE+D3", "program": "our DFT code", "values": {"magnetic order": "ferromagnetic", "net spin moment": 2.0}, "minus_measured": {"net spin moment": 0.0}, "volume_above_measured_percent": -0.2, "vCPU_hours": 0.74, "longest_run": "Our DFT code, PBE+D3 relaxation (12 atoms, 360 k-points, spin-polarised, 6 steps): 27 s on 16 vCPUs (Intel Xeon)"}, {"method": "rev-vdW-DF2", "program": "VASP 6.6.1", "values": {"magnetic order": "ferromagnetic", "net spin moment": 2.0}, "minus_measured": {"net spin moment": 0.0}, "volume_above_measured_percent": -0.4}, {"method": "revPBE+D3", "program": "our DFT code", "values": {"magnetic order": "ferromagnetic", "net spin moment": 2.0}, "minus_measured": {"net spin moment": 0.0}, "volume_above_measured_percent": 0.2, "vCPU_hours": 0.84, "longest_run": "Our DFT code, revPBE+D3 relaxation (12 atoms, 350 k-points, spin-polarised, 6 steps): 40 s on 16 vCPUs (Intel Xeon)"}, {"method": "rVV10", "program": "VASP 6.6.1", "values": {"magnetic order": "ferromagnetic", "net spin moment": 2.0}, "minus_measured": {"net spin moment": 0.0}, "volume_above_measured_percent": 2.5}, {"method": "vdW-DF-cx", "program": "VASP 6.6.1", "values": {"magnetic order": "ferromagnetic", "net spin moment": 2.0}, "minus_measured": {"net spin moment": 0.0}, "volume_above_measured_percent": -1.5}, {"method": "vdW-DF2", "program": "VASP 6.6.1", "values": {"magnetic order": "ferromagnetic", "net spin moment": 2.0}, "minus_measured": {"net spin moment": 0.0}, "volume_above_measured_percent": 6.4}, {"method": "vdW-DF3-opt2", "program": "VASP 6.6.1", "values": {"magnetic order": "ferromagnetic", "net spin moment": 2.0}, "minus_measured": {"net spin moment": 0.0}, "volume_above_measured_percent": -0.8}], "meta-GGAs": [{"method": "LAK", "program": "VASP 6.6.1", "values": {"magnetic order": "ferromagnetic", "net spin moment": 2.0}, "minus_measured": {"net spin moment": 0.0}, "volume_above_measured_percent": 2.0}, {"method": "MS2", "program": "VASP 6.6.1", "notes": ["In our tests on magnetic metals, MS2's runs in VASP on one structure settled in states up to 0.17 eV per atom apart."], "values": {"magnetic order": "ferromagnetic", "net spin moment": 2.0}, "minus_measured": {"net spin moment": 0.0}, "volume_above_measured_percent": -1.0}, {"method": "revTPSS", "program": "VASP 6.6.1", "values": {"magnetic order": "ferromagnetic", "net spin moment": 2.0}, "minus_measured": {"net spin moment": 0.0}, "volume_above_measured_percent": -0.2}, {"method": "r²SCAN", "program": "our DFT code", "values": {"magnetic order": "ferromagnetic", "net spin moment": 2.0}, "minus_measured": {"net spin moment": 0.0}, "volume_above_measured_percent": -1.0, "vCPU_hours": 2.4, "longest_run": "Our DFT code, r²SCAN relaxation (24 atoms, 180 k-points, spin-polarised, 8 steps): 2.7 min on 16 vCPUs (Intel Xeon)"}, {"method": "r²SCAN", "program": "VASP 6.6.1", "values": {"magnetic order": "ferromagnetic", "net spin moment": 2.0}, "minus_measured": {"net spin moment": 0.0}, "volume_above_measured_percent": -0.9}, {"method": "r²SCAN", "program": "ABINIT 10.8.3", "values": {"magnetic order": "ferromagnetic", "net spin moment": 2.0}, "minus_measured": {"net spin moment": 0.0}, "volume_above_measured_percent": -0.8}, {"method": "r²SCAN+D3", "program": "our DFT code", "values": {"magnetic order": "ferromagnetic", "net spin moment": 2.0}, "minus_measured": {"net spin moment": 0.0}, "volume_above_measured_percent": -1.6, "vCPU_hours": 2.1, "longest_run": "Our DFT code, r²SCAN+D3 relaxation (24 atoms, 180 k-points, spin-polarised, 8 steps): 1.8 min on 16 vCPUs (Intel Xeon)"}, {"method": "r²SCAN+D4", "program": "our DFT code", "values": {"magnetic order": "ferromagnetic", "net spin moment": 2.0}, "minus_measured": {"net spin moment": 0.0}, "volume_above_measured_percent": -1.7, "vCPU_hours": 2.0, "longest_run": "Our DFT code, r²SCAN+D4 relaxation (6 atoms, 648 k-points, spin-polarised, 8 steps): 63 s on 4 vCPUs (AMD EPYC)"}, {"method": "r²SCAN+rVV10", "program": "our DFT code", "values": {"magnetic order": "ferromagnetic", "net spin moment": 2.0}, "minus_measured": {"net spin moment": 0.0}, "volume_above_measured_percent": -1.6, "vCPU_hours": 3.3, "longest_run": "Our DFT code, r²SCAN+rVV10 relaxation (24 atoms, 180 k-points, spin-polarised, 8 steps): 2.0 min on 16 vCPUs (Intel Xeon)"}, {"method": "SCAN", "program": "VASP 6.6.1", "values": {"magnetic order": "ferromagnetic", "net spin moment": 2.0}, "minus_measured": {"net spin moment": 0.0}, "volume_above_measured_percent": -1.3}], "functionals with a Hubbard U": [{"method": "PBE+U", "program": "our DFT code", "values": {"magnetic order": "ferromagnetic", "net spin moment": 2.0}, "minus_measured": {"net spin moment": 0.0}, "volume_above_measured_percent": 3.4, "vCPU_hours": 2.4, "longest_run": "Our DFT code, PBE+U relaxation (12 atoms, 350 k-points, spin-polarised, 12 steps): 3.0 min on 16 vCPUs (AMD EPYC)"}, {"method": "r²SCAN+U", "program": "our DFT code", "values": {"magnetic order": "ferromagnetic", "net spin moment": 2.0}, "minus_measured": {"net spin moment": 0.0}, "volume_above_measured_percent": -0.2, "vCPU_hours": 1.9, "longest_run": "Our DFT code, r²SCAN+U relaxation (24 atoms, 196 k-points, spin-polarised, 7 steps): 87 s on 16 vCPUs (AMD EPYC)"}], "hybrid functionals": [{"method": "B3LYP", "program": "our DFT code", "qualified_as": {"magnetic order": "undecided"}, "values": {"magnetic order": "ferromagnetic", "net spin moment": 2.0}, "minus_measured": {"net spin moment": 0.0}, "volume_above_measured_percent": 0.4, "vCPU_hours": 15, "longest_run": "Our DFT code, B3LYP single point (24 atoms, 72 k-points, spin-polarised): 31 min on 16 vCPUs (Intel Xeon)"}, {"method": "HSE06", "program": "our DFT code", "qualified_as": {"magnetic order": "undecided"}, "values": {"magnetic order": "ferromagnetic", "net spin moment": 2.0}, "minus_measured": {"net spin moment": 0.0}, "volume_above_measured_percent": -2.2, "vCPU_hours": 20, "longest_run": "Our DFT code, HSE06 relaxation (24 atoms, 72 k-points, spin-polarised, 6 steps): 31 min on 16 vCPUs (Intel Xeon)"}, {"method": "HSE06+D3", "program": "our DFT code", "qualified_as": {"magnetic order": "undecided"}, "values": {"magnetic order": "ferromagnetic", "net spin moment": 2.0}, "minus_measured": {"net spin moment": 0.0}, "volume_above_measured_percent": -3.5, "vCPU_hours": 27, "longest_run": "Our DFT code, HSE06+D3 relaxation (24 atoms, 72 k-points, spin-polarised, 7 steps): 64 min on 16 vCPUs (AMD EPYC)"}, {"method": "HSEsol", "program": "our DFT code", "qualified_as": {"magnetic order": "undecided"}, "values": {"magnetic order": "ferromagnetic", "net spin moment": 2.0}, "minus_measured": {"net spin moment": 0.0}, "volume_above_measured_percent": -4.4, "vCPU_hours": 16, "longest_run": "Our DFT code, HSEsol relaxation (24 atoms, 72 k-points, spin-polarised, 6 steps): 30 min on 16 vCPUs (Intel Xeon)"}, {"method": "PBE0", "program": "our DFT code", "qualified_as": {"magnetic order": "undecided"}, "values": {"magnetic order": "ferromagnetic", "net spin moment": 2.0}, "minus_measured": {"net spin moment": 0.0}, "volume_above_measured_percent": -2.3, "vCPU_hours": 23, "longest_run": "Our DFT code, PBE0 single point (24 atoms, 72 k-points, spin-polarised): 52 min on 16 vCPUs (Intel Xeon)"}, {"method": "r²SCAN0", "program": "our DFT code", "qualified_as": {"magnetic order": "undecided"}, "values": {"magnetic order": "ferromagnetic", "net spin moment": 2.0}, "minus_measured": {"net spin moment": 0.0}, "volume_above_measured_percent": -3.3, "vCPU_hours": 18, "longest_run": "Our DFT code, r²SCAN0 single point (24 atoms, 72 k-points, spin-polarised): 29 min on 16 vCPUs (Intel Xeon)"}, {"method": "r²SCANh", "program": "our DFT code", "qualified_as": {"magnetic order": "undecided"}, "values": {"magnetic order": "ferromagnetic", "net spin moment": 2.0}, "minus_measured": {"net spin moment": 0.0}, "volume_above_measured_percent": -1.8, "vCPU_hours": 15, "longest_run": "Our DFT code, r²SCANh relaxation (24 atoms, 72 k-points, spin-polarised, 5 steps): 20 min on 16 vCPUs (AMD EPYC)"}]}, "without_a_value": [{"methods": ["r²SCAN-L in VASP"], "why": "Our set-up doesn't run it."}, {"methods": ["OFR2 in VASP"], "why": "Our set-up doesn't run it."}]}